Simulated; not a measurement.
{"formula": "YNiGe3", "space_group": "Cmmm", "property": "magnetic order and moments", "units": {}, "notes": ["The starting structure is a calculated one from the Materials Project, with 10 atoms in the primitive cell.", "A method without structure_from relaxed the crystal itself. Its time sums all of its runs on this crystal, with any search of magnetic orders. A method with structure_from starts from that ground state, whose runs its time leaves out, and so does one with relaxed_again_from, which then relaxes the crystal by its own method. Runs on elements and free atoms, which many crystals share, are mostly left out too. Machines differ, so like runs' times can differ severalfold. K-points are counted before symmetry."], "measured": [{"quantity": "magnetic order", "value": "none", "conditions": "down to 1.7 K, by magnetic susceptibility", "source": "quoted by Pikul and Gnida, arXiv:1103.0635, 2011"}], "calculated": {"the local density approximation": [{"method": "LDA, among collinear orders", "program": "our DFT code", "values": {"magnetic order": "none"}, "vCPU_hours": 0.15, "longest_run": "Our DFT code, LDA relaxation (10 atoms, 243 k-points, 5 steps): 16 s on 4 vCPUs (AMD EPYC)"}], "GGAs": [{"method": "BLYP, among collinear orders", "program": "our DFT code", "values": {"magnetic order": "none"}, "vCPU_hours": 0.59, "longest_run": "Our DFT code, BLYP single point (10 atoms, 243 k-points, spin-polarised, light settings): 22 s on 4 vCPUs (AMD EPYC)"}, {"method": "PBE, among collinear orders", "program": "our DFT code", "values": {"magnetic order": "none"}, "vCPU_hours": 0.66, "longest_run": "Our DFT code, PBE relaxation (10 atoms, 560 k-points, 4 steps): 23 s on 16 vCPUs (AMD EPYC)"}, {"method": "PBEsol, among collinear orders", "program": "our DFT code", "values": {"magnetic order": "none"}, "vCPU_hours": 0.48, "longest_run": "Our DFT code, PBEsol single point (10 atoms, 243 k-points, spin-polarised, light settings): 22 s on 4 vCPUs (AMD EPYC)"}, {"method": "revPBE, among collinear orders", "program": "our DFT code", "values": {"magnetic order": "none"}, "vCPU_hours": 0.46, "longest_run": "Our DFT code, revPBE single point (10 atoms, 243 k-points, spin-polarised, light settings): 24 s on 4 vCPUs (AMD EPYC)"}, {"method": "RPBE, among collinear orders", "program": "our DFT code", "values": {"magnetic order": "none"}, "vCPU_hours": 0.61, "longest_run": "Our DFT code, RPBE single point (20 atoms, 100 k-points, spin-polarised, light settings): 26 s on 16 vCPUs (Intel Xeon)"}], "GGAs with dispersion forces": [{"method": "BEEF-vdW, among collinear orders", "program": "VASP 6.6.1", "values": {"magnetic order": "none"}}, {"method": "optB86b-vdW, among collinear orders", "program": "VASP 6.6.1", "values": {"magnetic order": "none"}}, {"method": "PBE+D3, among collinear orders", "program": "our DFT code", "values": {"magnetic order": "none"}, "vCPU_hours": 0.48, "longest_run": "Our DFT code, PBE+D3 single point (10 atoms, 243 k-points, spin-polarised, light settings): 22 s on 4 vCPUs (AMD EPYC)"}, {"method": "rev-vdW-DF2, among collinear orders", "program": "VASP 6.6.1", "values": {"magnetic order": "none"}}, {"method": "revPBE+D3, among collinear orders", "program": "our DFT code", "values": {"magnetic order": "none"}, "vCPU_hours": 0.56, "longest_run": "Our DFT code, revPBE+D3 single point with band energies (10 atoms, 240 k-points, bands at 212 k-points): 24 s on 16 vCPUs (Intel Xeon)"}, {"method": "rVV10, among collinear orders", "program": "VASP 6.6.1", "values": {"magnetic order": "none"}}, {"method": "vdW-DF-cx, among collinear orders", "program": "VASP 6.6.1", "values": {"magnetic order": "none"}}, {"method": "vdW-DF2, among collinear orders", "program": "VASP 6.6.1", "values": {"magnetic order": "none"}}, {"method": "vdW-DF3-opt2, among collinear orders", "program": "VASP 6.6.1", "values": {"magnetic order": "none"}}], "meta-GGAs": [{"method": "LAK, among collinear orders", "program": "VASP 6.6.1", "values": {"magnetic order": "none"}}, {"method": "MS2, among collinear orders", "program": "VASP 6.6.1", "values": {"magnetic order": "none"}}, {"method": "revTPSS, among collinear orders", "program": "VASP 6.6.1", "values": {"magnetic order": "none"}}, {"method": "r²SCAN+D3, among collinear orders", "program": "our DFT code", "values": {"magnetic order": "none"}, "vCPU_hours": 0.64, "longest_run": "Our DFT code, r²SCAN+D3 single point (10 atoms, 243 k-points, spin-polarised, light settings): 29 s on 4 vCPUs (AMD EPYC)"}, {"method": "r²SCAN+D4, among collinear orders", "program": "our DFT code", "values": {"magnetic order": "none"}, "vCPU_hours": 0.53, "longest_run": "Our DFT code, r²SCAN+D4 single point (10 atoms, 243 k-points, spin-polarised, light settings): 23 s on 4 vCPUs (AMD EPYC)"}, {"method": "r²SCAN+rVV10, among collinear orders", "program": "our DFT code", "values": {"magnetic order": "none"}, "vCPU_hours": 0.95, "longest_run": "Our DFT code, r²SCAN+rVV10 single point (20 atoms, 144 k-points, spin-polarised, light settings): 40 s on 16 vCPUs (Intel Xeon)"}, {"method": "r²SCAN, among collinear orders", "program": "our DFT code", "values": {"magnetic order": "none"}, "vCPU_hours": 0.58, "longest_run": "Our DFT code, r²SCAN single point (10 atoms, 243 k-points, spin-polarised, light settings): 27 s on 4 vCPUs (AMD EPYC)"}, {"method": "r²SCAN, among collinear orders", "program": "VASP 6.6.1", "values": {"magnetic order": "none"}}], "hybrid functionals": [{"method": "B3LYP, among a few collinear orders from r²SCAN's search", "program": "our DFT code", "values": {"magnetic order": "none"}, "vCPU_hours": 4.9, "longest_run": "Our DFT code, B3LYP relaxation (10 atoms, 72 k-points, 5 steps): 4.8 min on 16 vCPUs (AMD EPYC)"}, {"method": "HSE06+D3, among a few collinear orders from r²SCAN's search", "program": "our DFT code", "values": {"magnetic order": "none"}, "vCPU_hours": 4.5, "longest_run": "Our DFT code, HSE06+D3 relaxation (10 atoms, 72 k-points, 6 steps): 5.5 min on 16 vCPUs (AMD EPYC)"}, {"method": "HSE06, among a few collinear orders from r²SCAN's search", "program": "our DFT code", "values": {"magnetic order": "none"}, "vCPU_hours": 4.1, "longest_run": "Our DFT code, HSE06 single point (10 atoms, 72 k-points, spin-polarised): 4.8 min on 16 vCPUs (AMD EPYC)"}, {"method": "HSEsol, among a few collinear orders from r²SCAN's search", "program": "our DFT code", "values": {"magnetic order": "none"}, "vCPU_hours": 5.4, "longest_run": "Our DFT code, HSEsol relaxation (10 atoms, 72 k-points, 6 steps): 8.7 min on 16 vCPUs (Intel Xeon)"}, {"method": "PBE0, among a few collinear orders from r²SCAN's search", "program": "our DFT code", "values": {"magnetic order": "none"}, "vCPU_hours": 5.0, "longest_run": "Our DFT code, PBE0 single point (10 atoms, 72 k-points, spin-polarised): 8.2 min on 16 vCPUs (Intel Xeon)"}, {"method": "r²SCAN0, among a few collinear orders from r²SCAN's search", "program": "our DFT code", "values": {"magnetic order": "none"}, "vCPU_hours": 6.9, "longest_run": "Our DFT code, r²SCAN0 single point (10 atoms, 72 k-points, spin-polarised): 8.8 min on 16 vCPUs (AMD EPYC)"}, {"method": "r²SCANh, among a few collinear orders from r²SCAN's search", "program": "our DFT code", "values": {"magnetic order": "none"}, "vCPU_hours": 4.7, "longest_run": "Our DFT code, r²SCANh single point (10 atoms, 72 k-points, spin-polarised): 5.8 min on 16 vCPUs (AMD EPYC)"}]}, "without_a_value": [{"methods": ["AM05 in VASP"], "why": "Our set-up doesn't run it."}, {"methods": ["optB88-vdW in VASP"], "why": "Our set-up doesn't run it."}, {"methods": ["PBE+U in our DFT code"], "why": "Our set-up doesn't run it: PBE+U's Hubbard U and elements' energies were fitted to oxides, and don't hold in an alloy."}, {"methods": ["SCAN in VASP"], "why": "Our set-up doesn't run it."}, {"methods": ["OFR2 in VASP"], "why": "Our set-up doesn't run it."}]}